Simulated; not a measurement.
{"formula": "Cr2AlC", "space_group": "P6_3/mmc", "property": "Sommerfeld coefficient", "units": {"Sommerfeld coefficient": "mJ/(mol K²)"}, "notes": ["A measured coefficient includes the enhancement of the electrons' mass by phonons and by spin fluctuations.", "A value from a ground state's bands leaves out spin–orbit coupling.", "The starting structure is a calculated one from the Materials Project, with 8 atoms in the primitive cell.", "Each ground state has the lowest of a few collinear magnetic orders, which needn't be the real crystal's.", "A method without structure_from relaxed the crystal itself. Its time sums all of its runs on this crystal, with any search of magnetic orders. A method with structure_from starts from that ground state, whose runs its time leaves out, and so does one with relaxed_again_from, which then relaxes the crystal by its own method. Runs on elements and free atoms, which many crystals share, are mostly left out too. Machines differ, so like runs' times can differ severalfold. K-points are counted before symmetry."], "measured": [{"quantity": "Sommerfeld coefficient", "value": 17.15, "conditions": "on a polycrystal", "source": "quoted by Champagne et al., The Journal of Physical Chemistry C, 2020"}], "calculated": {"the local density approximation": [{"method": "LDA's bands alone, averaged over about 0.1 eV", "program": "our DFT code", "values": {"Sommerfeld coefficient": 6.62}, "minus_measured": {"Sommerfeld coefficient": -10.53}, "magnetic_order": "none", "vCPU_hours": 0.42, "longest_run": "Our DFT code, LDA single point (16 atoms, 294 k-points, spin-polarised, light settings): 23 s on 4 vCPUs (Intel Xeon)"}], "GGAs": [{"method": "AM05's bands alone, averaged over about 0.1 eV", "program": "VASP 6.6.1", "values": {"Sommerfeld coefficient": 6.77}, "minus_measured": {"Sommerfeld coefficient": -10.38}, "magnetic_order": "none"}, {"method": "BLYP's bands alone, averaged over about 0.1 eV", "program": "our DFT code", "qualified_as": {"Sommerfeld coefficient": "in its own antiferromagnetic order"}, "values": {"Sommerfeld coefficient": 6.74}, "minus_measured": {"Sommerfeld coefficient": -10.41}, "magnetic_order": "antiferromagnetic", "vCPU_hours": 0.97, "longest_run": "Our DFT code, BLYP single point (8 atoms, 432 k-points, spin-polarised, light settings): 60 s on 4 vCPUs (Intel Xeon)"}, {"method": "PBE's bands alone, averaged over about 0.1 eV", "program": "our DFT code", "qualified_as": {"Sommerfeld coefficient": "in its own antiferromagnetic order"}, "values": {"Sommerfeld coefficient": 6.34}, "minus_measured": {"Sommerfeld coefficient": -10.81}, "magnetic_order": "antiferromagnetic", "vCPU_hours": 0.93, "longest_run": "Our DFT code, PBE single point (8 atoms, 432 k-points, spin-polarised, light settings): 46 s on 4 vCPUs (Intel Xeon)"}, {"method": "PBEsol's bands alone, averaged over about 0.1 eV", "program": "our DFT code", "values": {"Sommerfeld coefficient": 6.85}, "minus_measured": {"Sommerfeld coefficient": -10.3}, "magnetic_order": "none", "vCPU_hours": 1.1, "longest_run": "Our DFT code, PBEsol single point (16 atoms, 528 k-points, spin-polarised): 42 s on 16 vCPUs (Intel Xeon)"}, {"method": "revPBE's bands alone, averaged over about 0.1 eV", "program": "our DFT code", "qualified_as": {"Sommerfeld coefficient": "in its own antiferromagnetic order"}, "values": {"Sommerfeld coefficient": 6.14}, "minus_measured": {"Sommerfeld coefficient": -11.01}, "magnetic_order": "antiferromagnetic", "vCPU_hours": 0.91, "longest_run": "Our DFT code, revPBE relaxation (8 atoms, 441 k-points, spin-polarised, 11 steps): 54 s on 4 vCPUs (Intel Xeon)"}, {"method": "RPBE's bands alone, averaged over about 0.1 eV", "program": "our DFT code", "qualified_as": {"Sommerfeld coefficient": "in its own antiferromagnetic order"}, "values": {"Sommerfeld coefficient": 6.1}, "minus_measured": {"Sommerfeld coefficient": -11.05}, "magnetic_order": "antiferromagnetic", "vCPU_hours": 1.2, "longest_run": "Our DFT code, RPBE single point (8 atoms, 432 k-points, spin-polarised, light settings): 47 s on 16 vCPUs (AMD EPYC)"}], "GGAs with dispersion forces": [{"method": "BEEF-vdW's bands alone, averaged over about 0.1 eV", "program": "VASP 6.6.1", "qualified_as": {"Sommerfeld coefficient": "in its own antiferromagnetic order"}, "values": {"Sommerfeld coefficient": 6.13}, "minus_measured": {"Sommerfeld coefficient": -11.02}, "magnetic_order": "antiferromagnetic"}, {"method": "optB86b-vdW's bands alone, averaged over about 0.1 eV", "program": "VASP 6.6.1", "qualified_as": {"Sommerfeld coefficient": "in its own antiferromagnetic order"}, "values": {"Sommerfeld coefficient": 6.79}, "minus_measured": {"Sommerfeld coefficient": -10.36}, "magnetic_order": "antiferromagnetic, undecided"}, {"method": "optB88-vdW's bands alone, averaged over about 0.1 eV", "program": "VASP 6.6.1", "qualified_as": {"Sommerfeld coefficient": "in its own antiferromagnetic order"}, "values": {"Sommerfeld coefficient": 6.53}, "minus_measured": {"Sommerfeld coefficient": -10.62}, "magnetic_order": "antiferromagnetic"}, {"method": "PBE+D3's bands alone, averaged over about 0.1 eV", "program": "our DFT code", "qualified_as": {"Sommerfeld coefficient": "in its own antiferromagnetic order"}, "values": {"Sommerfeld coefficient": 6.43}, "minus_measured": {"Sommerfeld coefficient": -10.72}, "magnetic_order": "antiferromagnetic, undecided", "vCPU_hours": 1.0, "longest_run": "Our DFT code, PBE+D3 single point with band energies (16 atoms, 504 k-points, bands at 242 k-points, spin-polarised): 69 s on 16 vCPUs (Intel Xeon)"}, {"method": "rev-vdW-DF2's bands alone, averaged over about 0.1 eV", "program": "VASP 6.6.1", "qualified_as": {"Sommerfeld coefficient": "in its own antiferromagnetic order"}, "values": {"Sommerfeld coefficient": 6.9}, "minus_measured": {"Sommerfeld coefficient": -10.25}, "magnetic_order": "antiferromagnetic, undecided"}, {"method": "revPBE+D3's bands alone, averaged over about 0.1 eV", "program": "our DFT code", "qualified_as": {"Sommerfeld coefficient": "in its own antiferromagnetic order"}, "values": {"Sommerfeld coefficient": 6.21}, "minus_measured": {"Sommerfeld coefficient": -10.94}, "magnetic_order": "antiferromagnetic, undecided", "vCPU_hours": 1.1, "longest_run": "Our DFT code, revPBE+D3 single point with band energies (16 atoms, 528 k-points, bands at 242 k-points, spin-polarised): 69 s on 16 vCPUs (Intel Xeon)"}, {"method": "rVV10's bands alone, averaged over about 0.1 eV", "program": "VASP 6.6.1", "qualified_as": {"Sommerfeld coefficient": "in its own antiferromagnetic order"}, "values": {"Sommerfeld coefficient": 6.55}, "minus_measured": {"Sommerfeld coefficient": -10.6}, "magnetic_order": "antiferromagnetic"}, {"method": "vdW-DF-cx's bands alone, averaged over about 0.1 eV", "program": "VASP 6.6.1", "qualified_as": {"Sommerfeld coefficient": "in its own antiferromagnetic order"}, "values": {"Sommerfeld coefficient": 6.91}, "minus_measured": {"Sommerfeld coefficient": -10.24}, "magnetic_order": "antiferromagnetic, undecided"}, {"method": "vdW-DF2's bands alone, averaged over about 0.1 eV", "program": "VASP 6.6.1", "qualified_as": {"Sommerfeld coefficient": "in its own antiferromagnetic order"}, "values": {"Sommerfeld coefficient": 6.83}, "minus_measured": {"Sommerfeld coefficient": -10.32}, "magnetic_order": "antiferromagnetic"}, {"method": "vdW-DF3-opt2's bands alone, averaged over about 0.1 eV", "program": "VASP 6.6.1", "qualified_as": {"Sommerfeld coefficient": "in its own antiferromagnetic order"}, "values": {"Sommerfeld coefficient": 6.96}, "minus_measured": {"Sommerfeld coefficient": -10.19}, "magnetic_order": "antiferromagnetic, undecided"}], "meta-GGAs": [{"method": "LAK's bands alone, averaged over about 0.1 eV", "program": "VASP 6.6.1", "qualified_as": {"Sommerfeld coefficient": "in its own antiferromagnetic order"}, "values": {"Sommerfeld coefficient": 3.78}, "minus_measured": {"Sommerfeld coefficient": -13.37}, "magnetic_order": "antiferromagnetic"}, {"method": "MS2's bands alone, averaged over about 0.1 eV", "program": "VASP 6.6.1", "qualified_as": {"Sommerfeld coefficient": "in its own antiferromagnetic order"}, "values": {"Sommerfeld coefficient": 3.98}, "minus_measured": {"Sommerfeld coefficient": -13.17}, "magnetic_order": "antiferromagnetic"}, {"method": "OFR2's bands alone, averaged over about 0.1 eV", "program": "VASP 6.6.1", "qualified_as": {"Sommerfeld coefficient": "in its own antiferromagnetic order"}, "values": {"Sommerfeld coefficient": 5.57}, "minus_measured": {"Sommerfeld coefficient": -11.58}, "magnetic_order": "antiferromagnetic"}, {"method": "revTPSS's bands alone, averaged over about 0.1 eV", "program": "VASP 6.6.1", "qualified_as": {"Sommerfeld coefficient": "in its own antiferromagnetic order"}, "values": {"Sommerfeld coefficient": 5.69}, "minus_measured": {"Sommerfeld coefficient": -11.46}, "magnetic_order": "antiferromagnetic"}, {"method": "r²SCAN's bands alone, averaged over about 0.1 eV", "program": "our DFT code", "qualified_as": {"Sommerfeld coefficient": "in its own antiferromagnetic order"}, "values": {"Sommerfeld coefficient": 4.1}, "minus_measured": {"Sommerfeld coefficient": -13.05}, "magnetic_order": "antiferromagnetic", "vCPU_hours": 0.98, "longest_run": "Our DFT code, r²SCAN single point (8 atoms, 432 k-points, spin-polarised, light settings): 2.5 min on 4 vCPUs (Intel Xeon 6975P-C)"}, {"method": "r²SCAN's bands alone, averaged over about 0.1 eV", "program": "VASP 6.6.1", "qualified_as": {"Sommerfeld coefficient": "in its own antiferromagnetic order"}, "values": {"Sommerfeld coefficient": 4.13}, "minus_measured": {"Sommerfeld coefficient": -13.02}, "magnetic_order": "antiferromagnetic"}, {"method": "r²SCAN+D3's bands alone, averaged over about 0.1 eV", "program": "our DFT code", "qualified_as": {"Sommerfeld coefficient": "in its own antiferromagnetic order"}, "values": {"Sommerfeld coefficient": 4.14}, "minus_measured": {"Sommerfeld coefficient": -13.01}, "magnetic_order": "antiferromagnetic", "vCPU_hours": 1.8, "longest_run": "Our DFT code, r²SCAN+D3 single point (8 atoms, 441 k-points, spin-polarised, light settings): 3.7 min on 4 vCPUs (Intel Xeon)"}, {"method": "r²SCAN+D4's bands alone, averaged over about 0.1 eV", "program": "our DFT code", "qualified_as": {"Sommerfeld coefficient": "in its own antiferromagnetic order"}, "values": {"Sommerfeld coefficient": 4.12}, "minus_measured": {"Sommerfeld coefficient": -13.03}, "magnetic_order": "antiferromagnetic", "vCPU_hours": 1.2, "longest_run": "Our DFT code, r²SCAN+D4 single point (8 atoms, 441 k-points, spin-polarised, light settings): 3.5 min on 4 vCPUs (Intel Xeon)"}, {"method": "r²SCAN+rVV10's bands alone, averaged over about 0.1 eV", "program": "our DFT code", "qualified_as": {"Sommerfeld coefficient": "in its own antiferromagnetic order"}, "values": {"Sommerfeld coefficient": 4.11}, "minus_measured": {"Sommerfeld coefficient": -13.04}, "magnetic_order": "antiferromagnetic", "vCPU_hours": 1.5, "longest_run": "Our DFT code, r²SCAN+rVV10 single point (8 atoms, 441 k-points, spin-polarised, light settings): 4.3 min on 4 vCPUs (Intel Xeon)"}, {"method": "SCAN's bands alone, averaged over about 0.1 eV", "program": "VASP 6.6.1", "qualified_as": {"Sommerfeld coefficient": "in its own antiferromagnetic order"}, "values": {"Sommerfeld coefficient": 3.99}, "minus_measured": {"Sommerfeld coefficient": -13.16}, "magnetic_order": "antiferromagnetic"}]}, "without_a_value": [{"methods": ["PBE+U in our DFT code"], "why": "Our set-up doesn't run it: PBE+U's Hubbard U and elements' energies were fitted to oxides, and don't hold in an alloy."}]}